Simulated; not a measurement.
{"formula": "CoAs3", "space_group": "Im-3", "property": "magnetic order and moments", "units": {}, "notes": ["The measured volume is a single paper's, mostly at room temperature, and other papers' can differ from it by 1 or 2%.", "The starting structure is a measured one from the Crystallography Open Database, with 16 atoms in the primitive cell.", "The ground states with a U are in PBE+U (U = 3.32 eV on Co).", "A method without structure_from relaxed the crystal itself. Its time sums all of its runs on this crystal, with any search of magnetic orders. A method with structure_from starts from that ground state, whose runs its time leaves out, and so does one with relaxed_again_from, which then relaxes the crystal by its own method. Runs on elements and free atoms, which many crystals share, are mostly left out too. Machines differ, so like runs' times can differ severalfold. K-points are counted before symmetry."], "measured": [{"quantity": "magnetic order", "value": "none", "conditions": "from its diamagnetism", "source": "quoted by Llunell et al., Physical Review B, 1996"}], "calculated": {"the local density approximation": [{"method": "LDA, among collinear orders", "program": "our DFT code", "values": {"magnetic order": "none"}, "volume_above_measured_percent": -3.8, "vCPU_hours": 0.24, "longest_run": "Our DFT code, LDA single point (16 atoms, 5×5×5 k-mesh, spin-polarised, light settings): 23 s on 4 vCPUs (Intel Xeon)"}], "GGAs": [{"method": "AM05, among collinear orders", "program": "VASP 6.6.1", "values": {"magnetic order": "none"}, "volume_above_measured_percent": -2.1}, {"method": "BLYP, among collinear orders", "program": "our DFT code", "values": {"magnetic order": "none"}, "volume_above_measured_percent": 9.5, "vCPU_hours": 0.35, "longest_run": "Our DFT code, BLYP relaxation (16 atoms, 6×6×6 k-mesh, 5 steps): 33 s on 16 vCPUs (Intel Xeon)"}, {"method": "PBE, among collinear orders", "program": "VASP 6.6.1", "values": {"magnetic order": "none"}, "volume_above_measured_percent": 2.8}, {"method": "PBE, among collinear orders", "program": "our DFT code", "values": {"magnetic order": "none"}, "volume_above_measured_percent": 2.5, "vCPU_hours": 0.73, "longest_run": "Our DFT code, PBE single point with band energies (16 atoms, 6×6×6 k-mesh, bands at 151 k-points): 67 s on 16 vCPUs (Intel Xeon)"}, {"method": "PBEsol, among collinear orders", "program": "our DFT code", "values": {"magnetic order": "none"}, "volume_above_measured_percent": -1.6, "vCPU_hours": 0.24, "longest_run": "Our DFT code, PBEsol single point (16 atoms, 5×5×5 k-mesh, spin-polarised, light settings): 24 s on 4 vCPUs (Intel Xeon)"}, {"method": "PBEsol, among collinear orders", "program": "VASP 6.6.1", "values": {"magnetic order": "none"}, "volume_above_measured_percent": -1.6}, {"method": "revPBE, among collinear orders", "program": "our DFT code", "values": {"magnetic order": "none"}, "volume_above_measured_percent": 4.2, "vCPU_hours": 0.21, "longest_run": "Our DFT code, revPBE single point with band energies (16 atoms, 6×6×6 k-mesh, bands at 59 k-points): 21 s on 4 vCPUs (AMD EPYC)"}, {"method": "RPBE, among collinear orders", "program": "our DFT code", "values": {"magnetic order": "none"}, "volume_above_measured_percent": 4.8, "vCPU_hours": 0.25, "longest_run": "Our DFT code, RPBE single point (16 atoms, 5×5×5 k-mesh, spin-polarised, light settings): 27 s on 4 vCPUs (AMD EPYC)"}], "GGAs with dispersion forces": [{"method": "BEEF-vdW, among collinear orders", "program": "VASP 6.6.1", "values": {"magnetic order": "none"}, "volume_above_measured_percent": 4.6}, {"method": "optB86b-vdW, among collinear orders", "program": "VASP 6.6.1", "values": {"magnetic order": "none"}, "volume_above_measured_percent": 0.8}, {"method": "optB88-vdW, among collinear orders", "program": "VASP 6.6.1", "values": {"magnetic order": "none"}, "volume_above_measured_percent": 3.1}, {"method": "PBE+D3, among collinear orders", "program": "our DFT code", "values": {"magnetic order": "none"}, "volume_above_measured_percent": -0.9, "vCPU_hours": 0.59, "longest_run": "Our DFT code, PBE+D3 single point with band energies (16 atoms, 6×6×6 k-mesh, bands at 57 k-points): 98 s on 4 vCPUs (Intel Xeon)"}, {"method": "rev-vdW-DF2, among collinear orders", "program": "VASP 6.6.1", "values": {"magnetic order": "none"}, "volume_above_measured_percent": 1.4}, {"method": "revPBE+D3, among collinear orders", "program": "our DFT code", "values": {"magnetic order": "none"}, "volume_above_measured_percent": -2.6, "vCPU_hours": 0.28, "longest_run": "Our DFT code, revPBE+D3 single point (16 atoms, 5×5×5 k-mesh, spin-polarised, light settings): 27 s on 4 vCPUs (AMD EPYC)"}, {"method": "rVV10, among collinear orders", "program": "VASP 6.6.1", "values": {"magnetic order": "none"}, "volume_above_measured_percent": 6.4}, {"method": "vdW-DF-cx, among collinear orders", "program": "VASP 6.6.1", "values": {"magnetic order": "none"}, "volume_above_measured_percent": -0.9}, {"method": "vdW-DF2, among collinear orders", "program": "VASP 6.6.1", "values": {"magnetic order": "none"}, "volume_above_measured_percent": 14.9}, {"method": "vdW-DF3-opt2, among collinear orders", "program": "VASP 6.6.1", "values": {"magnetic order": "none"}, "volume_above_measured_percent": 1.1}], "meta-GGAs": [{"method": "LAK, among collinear orders", "program": "VASP 6.6.1", "values": {"magnetic order": "none"}, "volume_above_measured_percent": 5.4}, {"method": "MS2, among collinear orders", "program": "VASP 6.6.1", "values": {"magnetic order": "none"}, "volume_above_measured_percent": -1.7}, {"method": "OFR2, among collinear orders", "program": "VASP 6.6.1", "values": {"magnetic order": "none"}, "volume_above_measured_percent": -1.1}, {"method": "revTPSS, among collinear orders", "program": "VASP 6.6.1", "values": {"magnetic order": "none"}, "volume_above_measured_percent": -1.1}, {"method": "r²SCAN+D3, among collinear orders", "program": "our DFT code", "values": {"magnetic order": "none"}, "volume_above_measured_percent": -1.4, "vCPU_hours": 0.13, "longest_run": "Our DFT code, r²SCAN+D3 relaxation (16 atoms, 4×4×4 k-mesh, 5 steps): 26 s on 4 vCPUs (AMD EPYC)"}, {"method": "r²SCAN+D4, among collinear orders", "program": "our DFT code", "values": {"magnetic order": "none"}, "volume_above_measured_percent": -0.9, "vCPU_hours": 0.13, "longest_run": "Our DFT code, r²SCAN+D4 relaxation (16 atoms, 4×4×4 k-mesh, 5 steps): 26 s on 4 vCPUs (AMD EPYC)"}, {"method": "r²SCAN+rVV10, among collinear orders", "program": "our DFT code", "values": {"magnetic order": "none"}, "volume_above_measured_percent": -0.7, "vCPU_hours": 0.21, "longest_run": "Our DFT code, r²SCAN+rVV10 single point (16 atoms, 32 k-points, spin-polarised): 30 s on 4 vCPUs (AMD EPYC)"}, {"method": "r²SCAN, among collinear orders", "program": "our DFT code", "values": {"magnetic order": "none"}, "volume_above_measured_percent": 0.2, "vCPU_hours": 0.11, "longest_run": "Our DFT code, r²SCAN relaxation (16 atoms, 4×4×4 k-mesh, 4 steps): 20 s on 4 vCPUs (AMD EPYC)"}, {"method": "r²SCAN, among collinear orders", "program": "VASP 6.6.1", "values": {"magnetic order": "none"}, "volume_above_measured_percent": 0.1}, {"method": "r²SCAN, among collinear orders", "program": "ABINIT 10.8.3", "values": {"magnetic order": "none"}, "volume_above_measured_percent": 0.4}, {"method": "r²SCAN-L, among collinear orders", "program": "VASP 6.6.1", "values": {"magnetic order": "none"}, "volume_above_measured_percent": 2.3}], "functionals with a Hubbard U": [{"method": "PBE+U, among collinear orders", "program": "our DFT code", "values": {"magnetic order": "none"}, "volume_above_measured_percent": 2.6, "vCPU_hours": 0.41, "longest_run": "Our DFT code, PBE+U single point (16 atoms, 5×5×5 k-mesh, spin-polarised, light settings): 38 s on 4 vCPUs (AMD EPYC)"}], "hybrid functionals": [{"method": "B3LYP, among a few collinear orders from r²SCAN's search", "program": "our DFT code", "values": {"magnetic order": "none"}, "volume_above_measured_percent": 4.9, "vCPU_hours": 4.7, "longest_run": "Our DFT code, B3LYP single point with band energies (16 atoms, 4×4×4 k-mesh, bands at 2 k-points): 3.7 min on 16 vCPUs (AMD EPYC)"}, {"method": "HSE06+D3, among a few collinear orders from r²SCAN's search", "program": "our DFT code", "values": {"magnetic order": "none"}, "volume_above_measured_percent": -5.0, "vCPU_hours": 2.3, "longest_run": "Our DFT code, HSE06+D3 relaxation (16 atoms, 3×3×3 k-mesh, 5 steps): 1.9 min on 16 vCPUs (AMD EPYC)"}, {"method": "HSE06, among a few collinear orders from r²SCAN's search", "program": "our DFT code", "values": {"magnetic order": "none"}, "volume_above_measured_percent": -1.0, "vCPU_hours": 1.9, "longest_run": "Our DFT code, HSE06 single point (16 atoms, 3×3×3 k-mesh, spin-polarised): 79 s on 16 vCPUs (Intel Xeon)"}, {"method": "HSEsol, among a few collinear orders from r²SCAN's search", "program": "our DFT code", "values": {"magnetic order": "none"}, "volume_above_measured_percent": -3.6, "vCPU_hours": 2.1, "longest_run": "Our DFT code, HSEsol relaxation (16 atoms, 3×3×3 k-mesh, 5 steps): 2.6 min on 16 vCPUs (Intel Xeon)"}, {"method": "PBE0, among a few collinear orders from r²SCAN's search", "program": "our DFT code", "values": {"magnetic order": "none"}, "volume_above_measured_percent": -1.0, "vCPU_hours": 1.9, "longest_run": "Our DFT code, PBE0 relaxation (16 atoms, 3×3×3 k-mesh, 4 steps): 90 s on 16 vCPUs (AMD EPYC)"}, {"method": "r²SCAN0, among a few collinear orders from r²SCAN's search", "program": "our DFT code", "values": {"magnetic order": "none"}, "volume_above_measured_percent": -1.8, "vCPU_hours": 1.8, "longest_run": "Our DFT code, r²SCAN0 relaxation (16 atoms, 3×3×3 k-mesh, 5 steps): 99 s on 16 vCPUs (AMD EPYC)"}, {"method": "r²SCANh, among a few collinear orders from r²SCAN's search", "program": "our DFT code", "values": {"magnetic order": "none"}, "volume_above_measured_percent": -0.8, "vCPU_hours": 2.5, "longest_run": "Our DFT code, r²SCANh single point with band energies (16 atoms, 4×4×4 k-mesh, bands at 2 k-points): 2.0 min on 16 vCPUs (Intel Xeon)"}]}, "without_a_value": [{"methods": ["SCAN in VASP"], "why": "Our set-up doesn't run it."}]}